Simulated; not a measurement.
{"formula": "CoBr2", "space_group": "P-3m1", "property": "cell", "units": {"volume": "Å³ per atom", "a": "Å", "c": "Å"}, "notes": ["The measured volume is a single paper's, mostly at room temperature, and other papers' can differ from it by 1 or 2%.", "A calculated cell leaves out zero-point and thermal expansion, unless its method names them.", "The starting structure is a calculated one from the Materials Project, with 3 atoms in the primitive cell.", "The ground states with a U are in r²SCAN+U+rVV10 (U = 2.3 eV on Co) and PBE+U (U = 3.32 eV on Co).", "Each ground state has the lowest of a few collinear magnetic orders, which needn't be the real crystal's.", "A method without structure_from relaxed the crystal itself. Its time sums all of its runs on this crystal, with any search of magnetic orders. A method with structure_from starts from that ground state, whose runs its time leaves out, and so does one with relaxed_again_from, which then relaxes the crystal by its own method. Runs on elements and free atoms, which many crystals share, are mostly left out too. Machines differ, so like runs' times can differ severalfold. K-points are counted before symmetry."], "caution": "Some of these results are doubtful; see the notes after them.", "measured": [{"quantity": "volume", "value": 24.75, "conditions": "at an unlisted temperature", "source": "Wilkinson et al., Physical Review, 1959; COD 9016149"}, {"quantity": "a", "value": 3.728, "conditions": "at an unlisted temperature", "source": "Wilkinson et al., Physical Review, 1959; COD 9016149"}, {"quantity": "c", "value": 6.169, "conditions": "at an unlisted temperature", "source": "Wilkinson et al., Physical Review, 1959; COD 9016149"}], "calculated": {"learned potentials": [{"method": "MACE-MPA-0 (a learned potential that was trained on PBE), at its own relaxed structure and not DFT's", "program": "UPET 0.3.1; MACE 0.3.16; ASE 3.30", "calculation": "a look by learned potentials", "notes": ["If its parts are held together only weakly, the volume can be far off, since the energy then changes little with the gaps between them and no potential has dispersion."], "values": {"volume": 26.5}, "minus_measured": {"volume": 1.75}, "vCPU_hours": 0.25, "longest_run": "The learned potentials MACE-MPA-0, PET-MAD, PET-OMat and PET-OMATPES, relaxation in each (4 atoms): 26 s on 4 vCPUs (Intel Xeon)", "time_is_shared_with": ["PET-OMATPES"]}, {"method": "PET-OMATPES (a learned potential that was trained on r²SCAN), at its own relaxed structure and not DFT's", "program": "UPET 0.3.1; MACE 0.3.16; ASE 3.30", "calculation": "a look by learned potentials", "notes": ["If its parts are held together only weakly, the volume can be far off, since the energy then changes little with the gaps between them and no potential has dispersion."], "values": {"volume": 25.95}, "minus_measured": {"volume": 1.2}, "vCPU_hours": 0.25, "longest_run": "The learned potentials MACE-MPA-0, PET-MAD, PET-OMat and PET-OMATPES, relaxation in each (4 atoms): 26 s on 4 vCPUs (Intel Xeon)", "time_is_shared_with": ["MACE-MPA-0"]}], "the local density approximation": [{"method": "LDA", "program": "our DFT code", "notes": ["The ground state's runs didn't search the filling of the open d or f shell, so a state of lower energy, perhaps with a gap, may have been missed."], "values": {"volume": 20.23, "a": 3.535, "c": 5.611}, "minus_measured": {"volume": -4.52, "a": -0.193, "c": -0.558}, "volume_above_measured_percent": -18.2, "magnetic_order": "ferrimagnetic", "vCPU_hours": 8.9, "longest_run": "Our DFT code, LDA relaxation (6 atoms, 324 k-points, spin-polarised, 21 steps): 13 min on 16 vCPUs (Intel Xeon)", "notes_on_the_results": {"notes": ["Its ground state is ferrimagnetic by opposed spins, unequal in size or number, on sites that are all alike in the starting structure."]}}], "GGAs": [{"method": "BLYP", "program": "our DFT code", "caution": "Some of these results are doubtful; see the notes after them.", "values": {"volume": 46.2}, "minus_measured": {"volume": 21.45}, "volume_above_measured_percent": 86.7, "magnetic_order": "antiferromagnetic", "vCPU_hours": 2.1, "longest_run": "Our DFT code, BLYP relaxation, unconverged (3 atoms, 288 k-points, spin-polarised, 30 steps): 2.1 min on 4 vCPUs (Intel Xeon)"}, {"method": "PBE", "program": "VASP 6.6.1", "values": {"volume": 28.59, "a": 3.764, "c": 6.989}, "minus_measured": {"volume": 3.84, "a": 0.036, "c": 0.82}, "volume_above_measured_percent": 15.5, "magnetic_order": "antiferromagnetic"}, {"method": "PBE", "program": "our DFT code", "values": {"volume": 28.65, "a": 3.763, "c": 7.009}, "minus_measured": {"volume": 3.9, "a": 0.035, "c": 0.84}, "volume_above_measured_percent": 15.7, "magnetic_order": "antiferromagnetic", "vCPU_hours": 1.1, "longest_run": "Our DFT code, PBE relaxation (3 atoms, 288 k-points, spin-polarised, 13 steps): 85 s on 4 vCPUs (Intel Xeon)"}, {"method": "PBEsol", "program": "our DFT code", "values": {"volume": 23.53}, "minus_measured": {"volume": -1.22}, "volume_above_measured_percent": -4.9, "magnetic_order": "antiferromagnetic", "vCPU_hours": 19, "longest_run": "Our DFT code, PBEsol relaxation (12 atoms, 1,152 k-points, spin-polarised, 2 steps): 21 min on 16 vCPUs (Intel Xeon)", "notes_on_the_results": {"notes": ["Its relaxed structure has space group P2_1/m."]}}, {"method": "PBEsol", "program": "VASP 6.6.1", "values": {"volume": 23.52}, "minus_measured": {"volume": -1.23}, "volume_above_measured_percent": -5.0, "magnetic_order": "antiferromagnetic", "notes_on_the_results": {"notes": ["Its relaxed structure has space group P2_1/m."]}}, {"method": "revPBE", "program": "our DFT code", "caution": "Some of these results are doubtful; see the notes after them.", "values": {"volume": 35.65, "a": 3.821, "c": 8.459}, "minus_measured": {"volume": 10.9, "a": 0.093, "c": 2.29}, "volume_above_measured_percent": 44.0, "magnetic_order": "antiferromagnetic", "vCPU_hours": 0.94, "longest_run": "Our DFT code, revPBE relaxation (3 atoms, 288 k-points, spin-polarised, 21 steps): 83 s on 4 vCPUs (Intel Xeon)"}, {"method": "RPBE", "program": "our DFT code", "caution": "Some of these results are doubtful; see the notes after them.", "values": {"volume": 32.85, "a": 3.834, "c": 7.741}, "minus_measured": {"volume": 8.1, "a": 0.106, "c": 1.572}, "volume_above_measured_percent": 32.7, "magnetic_order": "antiferromagnetic", "vCPU_hours": 2.1, "longest_run": "Our DFT code, RPBE relaxation (12 atoms, 144 k-points, spin-polarised, 4 steps): 4.4 min on 16 vCPUs (Intel Xeon)"}], "GGAs with dispersion forces": [{"method": "BEEF-vdW", "program": "VASP 6.6.1", "values": {"volume": 26.96, "a": 3.81, "c": 6.434}, "minus_measured": {"volume": 2.21, "a": 0.082, "c": 0.265}, "volume_above_measured_percent": 8.9, "magnetic_order": "antiferromagnetic"}, {"method": "optB86b-vdW", "program": "VASP 6.6.1", "values": {"volume": 23.58, "a": 3.688, "c": 6.007}, "minus_measured": {"volume": -1.17, "a": -0.04, "c": -0.162}, "volume_above_measured_percent": -4.7, "magnetic_order": "antiferromagnetic"}, {"method": "optB88-vdW", "program": "VASP 6.6.1", "values": {"volume": 24.15, "a": 3.73, "c": 6.014}, "minus_measured": {"volume": -0.6, "a": 0.002, "c": -0.155}, "volume_above_measured_percent": -2.4, "magnetic_order": "antiferromagnetic"}, {"method": "PBE+D3", "program": "our DFT code", "caution": "Some of these results are doubtful; see the notes after them.", "values": {"volume": 23.67, "a": 3.694, "c": 6.008}, "minus_measured": {"volume": -1.08, "a": -0.034, "c": -0.161}, "volume_above_measured_percent": -4.4, "magnetic_order": "antiferromagnetic", "vCPU_hours": 1.3, "longest_run": "Our DFT code, PBE+D3 relaxation (12 atoms, 72 k-points, spin-polarised, 20 steps): 3.3 min on 16 vCPUs (Intel Xeon)"}, {"method": "rev-vdW-DF2", "program": "VASP 6.6.1", "values": {"volume": 23.62, "a": 3.692, "c": 6.002}, "minus_measured": {"volume": -1.13, "a": -0.036, "c": -0.167}, "volume_above_measured_percent": -4.6, "magnetic_order": "antiferromagnetic"}, {"method": "revPBE+D3", "program": "our DFT code", "caution": "Some of these results are doubtful; see the notes after them.", "values": {"volume": 23.29, "a": 3.69, "c": 5.925}, "minus_measured": {"volume": -1.46, "a": -0.038, "c": -0.244}, "volume_above_measured_percent": -5.9, "magnetic_order": "antiferromagnetic", "vCPU_hours": 0.33, "longest_run": "Our DFT code, revPBE+D3 single point with band energies (6 atoms, 400 k-points, bands at 116 k-points, spin-polarised): 39 s on 4 vCPUs (Intel Xeon)"}, {"method": "rVV10", "program": "VASP 6.6.1", "values": {"volume": 24.57, "a": 3.779, "c": 5.96}, "minus_measured": {"volume": -0.18, "a": 0.051, "c": -0.209}, "volume_above_measured_percent": -0.7, "magnetic_order": "antiferromagnetic"}, {"method": "vdW-DF-cx", "program": "VASP 6.6.1", "notes": ["The ground state's runs didn't search the filling of the open d or f shell, so a state of lower energy, perhaps with a gap, may have been missed."], "values": {"volume": 23.11, "a": 3.654, "c": 5.996}, "minus_measured": {"volume": -1.64, "a": -0.074, "c": -0.173}, "volume_above_measured_percent": -6.6, "magnetic_order": "antiferromagnetic"}, {"method": "vdW-DF2", "program": "VASP 6.6.1", "values": {"volume": 27.12, "a": 3.893, "c": 6.198}, "minus_measured": {"volume": 2.37, "a": 0.165, "c": 0.029}, "volume_above_measured_percent": 9.6, "magnetic_order": "antiferromagnetic"}, {"method": "vdW-DF3-opt2", "program": "VASP 6.6.1", "values": {"volume": 23.24, "a": 3.679, "c": 5.947}, "minus_measured": {"volume": -1.51, "a": -0.049, "c": -0.222}, "volume_above_measured_percent": -6.1, "magnetic_order": "antiferromagnetic"}], "meta-GGAs": [{"method": "LAK", "program": "VASP 6.6.1", "values": {"volume": 26.04, "a": 3.815, "c": 6.2}, "minus_measured": {"volume": 1.29, "a": 0.087, "c": 0.031}, "volume_above_measured_percent": 5.2, "magnetic_order": "antiferromagnetic, undecided"}, {"method": "MS2", "program": "VASP 6.6.1", "values": {"volume": 26.25, "a": 3.747, "c": 6.476}, "minus_measured": {"volume": 1.5, "a": 0.019, "c": 0.307}, "volume_above_measured_percent": 6.1, "magnetic_order": "antiferromagnetic"}, {"method": "revTPSS", "program": "VASP 6.6.1", "caution": "Some of these results are doubtful; see the notes after them.", "values": {"volume": 31.22, "a": 3.732, "c": 7.765}, "minus_measured": {"volume": 6.47, "a": 0.004, "c": 1.596}, "volume_above_measured_percent": 26.1, "magnetic_order": "antiferromagnetic"}, {"method": "r²SCAN", "program": "our DFT code", "values": {"volume": 25.7, "a": 3.746, "c": 6.346}, "minus_measured": {"volume": 0.95, "a": 0.018, "c": 0.177}, "volume_above_measured_percent": 3.8, "magnetic_order": "antiferromagnetic", "vCPU_hours": 0.53, "longest_run": "Our DFT code, r²SCAN relaxation (6 atoms, 288 k-points, spin-polarised, 6 steps): 68 s on 16 vCPUs (Intel Xeon)"}, {"method": "r²SCAN", "program": "VASP 6.6.1", "values": {"volume": 25.87, "a": 3.745, "c": 6.389}, "minus_measured": {"volume": 1.12, "a": 0.017, "c": 0.22}, "volume_above_measured_percent": 4.5, "magnetic_order": "antiferromagnetic"}, {"method": "r²SCAN", "program": "ABINIT 10.8.3", "values": {"volume": 25.94, "a": 3.747, "c": 6.4}, "minus_measured": {"volume": 1.19, "a": 0.019, "c": 0.231}, "volume_above_measured_percent": 4.8, "magnetic_order": "ferromagnetic, undecided"}, {"method": "r²SCAN+D3", "program": "our DFT code", "caution": "Some of these results are doubtful; see the notes after them.", "values": {"volume": 24.36, "a": 3.723, "c": 6.087}, "minus_measured": {"volume": -0.39, "a": -0.005, "c": -0.082}, "volume_above_measured_percent": -1.6, "magnetic_order": "antiferromagnetic", "vCPU_hours": 0.46, "longest_run": "Our DFT code, r²SCAN+D3 relaxation (3 atoms, 144 k-points, spin-polarised, 11 steps): 83 s on 4 vCPUs (Intel Xeon)"}, {"method": "r²SCAN+D4", "program": "our DFT code", "values": {"volume": 24.64, "a": 3.729, "c": 6.138}, "minus_measured": {"volume": -0.11, "a": 0.001, "c": -0.031}, "volume_above_measured_percent": -0.5, "magnetic_order": "antiferromagnetic", "vCPU_hours": 0.5, "longest_run": "Our DFT code, r²SCAN+D4 single point (12 atoms, 48 k-points, spin-polarised, light settings): 48 s on 4 vCPUs (Intel Xeon)"}, {"method": "r²SCAN+rVV10", "program": "our DFT code", "values": {"volume": 24.2, "a": 3.719, "c": 6.061}, "minus_measured": {"volume": -0.55, "a": -0.009, "c": -0.108}, "volume_above_measured_percent": -2.2, "magnetic_order": "antiferromagnetic", "vCPU_hours": 0.56, "longest_run": "Our DFT code, r²SCAN+rVV10 relaxation (3 atoms, 144 k-points, spin-polarised, 11 steps): 64 s on 4 vCPUs (Intel Xeon)"}], "functionals with a Hubbard U": [{"method": "PBE+U", "program": "our DFT code", "values": {"volume": 29.78, "a": 3.804, "c": 7.127}, "minus_measured": {"volume": 5.03, "a": 0.076, "c": 0.958}, "volume_above_measured_percent": 20.3, "magnetic_order": "antiferromagnetic", "vCPU_hours": 1.4, "longest_run": "Our DFT code, PBE+U relaxation (3 atoms, 243 k-points, spin-polarised, 26 steps): 2.9 min on 4 vCPUs (Intel Xeon)"}, {"method": "r²SCAN+U+rVV10", "program": "our DFT code", "values": {"volume": 24.7, "a": 3.745, "c": 6.101}, "minus_measured": {"volume": -0.05, "a": 0.017, "c": -0.068}, "volume_above_measured_percent": -0.2, "magnetic_order": "antiferromagnetic", "vCPU_hours": 7.3, "longest_run": "Our DFT code, r²SCAN+U+rVV10 relaxation (3 atoms, 600 k-points, spin-polarised, 20 steps): 18 min on 16 vCPUs (Intel Xeon)"}], "hybrid functionals": [{"method": "B3LYP", "program": "our DFT code", "caution": "Some of these results are doubtful; see the notes after them.", "values": {"volume": 38.79, "a": 3.846, "c": 9.086}, "minus_measured": {"volume": 14.04, "a": 0.118, "c": 2.917}, "volume_above_measured_percent": 56.7, "magnetic_order": "ferromagnetic, undecided", "vCPU_hours": 6.1, "longest_run": "Our DFT code, B3LYP relaxation (6 atoms, 36 k-points, spin-polarised, 19 steps): 9.3 min on 16 vCPUs (Intel Xeon)"}, {"method": "HSE06", "program": "our DFT code", "values": {"volume": 28.54, "a": 3.772, "c": 6.95}, "minus_measured": {"volume": 3.79, "a": 0.044, "c": 0.781}, "volume_above_measured_percent": 15.3, "magnetic_order": "antiferromagnetic, undecided", "vCPU_hours": 4.5, "longest_run": "Our DFT code, HSE06 relaxation (6 atoms, 36 k-points, spin-polarised, 10 steps): 3.0 min on 16 vCPUs (Intel Xeon)"}, {"method": "HSE06+D3", "program": "our DFT code", "caution": "Some of these results are doubtful; see the notes after them.", "values": {"volume": 23.91, "a": 3.716, "c": 5.997}, "minus_measured": {"volume": -0.84, "a": -0.012, "c": -0.172}, "volume_above_measured_percent": -3.4, "magnetic_order": "antiferromagnetic", "vCPU_hours": 3.5, "longest_run": "Our DFT code, HSE06+D3 relaxation (6 atoms, 50 k-points, spin-polarised, 6 steps): 4.7 min on 16 vCPUs (Intel Xeon)"}, {"method": "HSEsol", "program": "our DFT code", "values": {"volume": 25.49, "a": 3.712, "c": 6.41}, "minus_measured": {"volume": 0.74, "a": -0.016, "c": 0.241}, "volume_above_measured_percent": 3.0, "magnetic_order": "antiferromagnetic, undecided", "vCPU_hours": 3.9, "longest_run": "Our DFT code, HSEsol relaxation (6 atoms, 36 k-points, spin-polarised, 7 steps): 6.0 min on 16 vCPUs (Intel Xeon)"}, {"method": "PBE0", "program": "our DFT code", "values": {"volume": 28.56, "a": 3.77, "c": 6.962}, "minus_measured": {"volume": 3.81, "a": 0.042, "c": 0.793}, "volume_above_measured_percent": 15.4, "magnetic_order": "antiferromagnetic, undecided", "vCPU_hours": 9.9, "longest_run": "Our DFT code, PBE0 relaxation (3 atoms, 72 k-points, spin-polarised, 13 steps): 24 min on 16 vCPUs (Intel Xeon)"}, {"method": "r²SCAN0", "program": "our DFT code", "values": {"volume": 26.2, "a": 3.763, "c": 6.408}, "minus_measured": {"volume": 1.45, "a": 0.035, "c": 0.239}, "volume_above_measured_percent": 5.8, "magnetic_order": "antiferromagnetic, undecided", "vCPU_hours": 3.3, "longest_run": "Our DFT code, r²SCAN0 relaxation (3 atoms, 72 k-points, spin-polarised, 7 steps): 2.6 min on 16 vCPUs (Intel Xeon)"}, {"method": "r²SCANh", "program": "our DFT code", "values": {"volume": 25.92, "a": 3.754, "c": 6.371}, "minus_measured": {"volume": 1.17, "a": 0.026, "c": 0.202}, "volume_above_measured_percent": 4.7, "magnetic_order": "antiferromagnetic", "vCPU_hours": 3.6, "longest_run": "Our DFT code, r²SCANh relaxation (6 atoms, 36 k-points, spin-polarised, 5 steps): 4.8 min on 16 vCPUs (Intel Xeon)"}]}, "without_a_value": [{"methods": ["AM05 in VASP", "r²SCAN-L in VASP"], "why": "It gave no result. The electrons did not reach self-consistency."}, {"methods": ["SCAN in VASP"], "why": "Our set-up doesn't run it."}, {"methods": ["OFR2 in VASP"], "why": "It gave no result. The electrons settled in another state when the bands were calculated."}], "notes_on_the_results": {"notes_on_several_methods": [{"methods": ["BLYP", "revPBE", "revTPSS", "B3LYP"], "note": "Its relaxation moved far from the starting structure, so its bonding may differ from the real crystal's."}, {"methods": ["BLYP", "revPBE", "RPBE", "revTPSS", "B3LYP"], "note": "Its layers, chains or molecules are all but unbound in this functional, so its volume probably depends on where the relaxation stopped."}, {"methods": ["PBE+D3", "revPBE+D3", "r²SCAN+D3", "HSE06+D3"], "note": "D3's coefficients change steeply with this crystal's size, which may have given it a false cell, energy, modulus or magnetic order."}]}}